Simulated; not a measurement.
{"formula": "NaNiO2", "space_group": "C2/m", "property": "magnetic order and moments", "units": {}, "notes": ["A real order can be non-collinear, or repeat over a longer distance than any of the few arrangements that are calculated.", "A calculated order is given here only by its sort, so an antiferromagnetic one may have another pattern than the measured one.", "The measured volume is a single paper's, mostly at room temperature, and other papers' can differ from it by 1 or 2%.", "The starting structure is a measured one from the Crystallography Open Database, with 4 atoms in the primitive cell.", "The ground states with a U are in r²SCAN+U (U = 2.4 eV on Ni) and PBE+U (U = 6.2 eV on Ni).", "Each ground state has the lowest of a few collinear magnetic orders, which needn't be the real crystal's.", "A method without structure_from relaxed the crystal itself. Its time sums all of its runs on this crystal, with any search of magnetic orders. A method with structure_from starts from that ground state, whose runs its time leaves out, and so does one with relaxed_again_from, which then relaxes the crystal by its own method. Runs on elements and free atoms, which many crystals share, are mostly left out too. Machines differ, so like runs' times can differ severalfold. K-points are counted before symmetry."], "notes_on_several_methods": [{"methods": ["LDA, among collinear orders", "AM05, among collinear orders", "PBEsol, among collinear orders", "optB86b-vdW, among collinear orders", "optB88-vdW, among collinear orders", "PBE+D3, among collinear orders", "rev-vdW-DF2, among collinear orders", "revPBE+D3, among collinear orders", "rVV10, among collinear orders", "vdW-DF-cx, among collinear orders", "vdW-DF3-opt2, among collinear orders", "revTPSS, among collinear orders"], "note": "The ground state's runs didn't search the filling of the open d or f shell, so a state of lower energy, perhaps with a gap, may have been missed."}], "measured": [{"quantity": "magnetic order", "value": "antiferromagnetic", "conditions": "in ferromagnetic layers stacked antiferromagnetically, at 5 K, by neutron diffraction, on a powder", "source": "Lewis et al., arXiv:cond-mat/0409727, 2004"}], "calculated": {"the local density approximation": [{"method": "LDA, among collinear orders", "program": "our DFT code", "values": {"magnetic order": "antiferromagnetic"}, "volume_above_measured_percent": -6.4, "vCPU_hours": 1.6, "longest_run": "Our DFT code, LDA single point with band energies (16 atoms, 1,728 k-points, bands at 418 k-points, spin-polarised): 80 s on 16 vCPUs (Intel Xeon)"}], "GGAs": [{"method": "AM05, among collinear orders", "program": "VASP 6.6.1", "qualified_as": {"magnetic order": "undecided"}, "values": {"magnetic order": "antiferromagnetic"}, "volume_above_measured_percent": -0.7}, {"method": "BLYP, among collinear orders", "program": "our DFT code", "qualified_as": {"magnetic order": "undecided"}, "values": {"magnetic order": "antiferromagnetic"}, "volume_above_measured_percent": 6.2, "vCPU_hours": 0.25, "longest_run": "Our DFT code, BLYP single point with band energies (8 atoms, 507 k-points, bands at 411 k-points, spin-polarised): 16 s on 16 vCPUs (AMD EPYC)"}, {"method": "PBE, among collinear orders", "program": "our DFT code", "values": {"magnetic order": "antiferromagnetic"}, "volume_above_measured_percent": 2.7, "vCPU_hours": 0.95, "longest_run": "Our DFT code, PBE single point with band energies (8 atoms, 2,880 k-points, bands at 416 k-points, spin-polarised): 46 s on 16 vCPUs (Intel Xeon)"}, {"method": "PBEsol, among collinear orders", "program": "our DFT code", "values": {"magnetic order": "antiferromagnetic"}, "volume_above_measured_percent": -2.0, "vCPU_hours": 1.6, "longest_run": "Our DFT code, PBEsol relaxation (4 atoms, 5,760 k-points, spin-polarised, 5 steps): 85 s on 16 vCPUs (AMD EPYC)"}, {"method": "revPBE, among collinear orders", "program": "our DFT code", "qualified_as": {"magnetic order": "undecided"}, "values": {"magnetic order": "antiferromagnetic"}, "volume_above_measured_percent": 6.3, "vCPU_hours": 0.3, "longest_run": "Our DFT code, revPBE single point with band energies (8 atoms, 507 k-points, bands at 416 k-points, spin-polarised): 16 s on 16 vCPUs (AMD EPYC)"}, {"method": "RPBE, among collinear orders", "program": "our DFT code", "qualified_as": {"magnetic order": "undecided"}, "values": {"magnetic order": "antiferromagnetic"}, "volume_above_measured_percent": 7.5, "vCPU_hours": 0.27, "longest_run": "Our DFT code, RPBE single point (16 atoms, 96 k-points, spin-polarised, light settings): 11 s on 4 vCPUs (AMD EPYC)"}], "GGAs with dispersion forces": [{"method": "BEEF-vdW, among collinear orders", "program": "VASP 6.6.1", "qualified_as": {"magnetic order": "undecided"}, "values": {"magnetic order": "ferromagnetic"}, "volume_above_measured_percent": 4.4}, {"method": "optB86b-vdW, among collinear orders", "program": "VASP 6.6.1", "qualified_as": {"magnetic order": "undecided"}, "values": {"magnetic order": "ferromagnetic"}, "volume_above_measured_percent": -0.4}, {"method": "optB88-vdW, among collinear orders", "program": "VASP 6.6.1", "qualified_as": {"magnetic order": "undecided"}, "values": {"magnetic order": "ferromagnetic"}, "volume_above_measured_percent": 0.5}, {"method": "PBE+D3, among collinear orders", "program": "our DFT code", "qualified_as": {"magnetic order": "undecided"}, "values": {"magnetic order": "antiferromagnetic"}, "volume_above_measured_percent": -0.8, "vCPU_hours": 0.91, "longest_run": "Our DFT code, PBE+D3 relaxation (4 atoms, 5,184 k-points, spin-polarised, 6 steps): 32 s on 16 vCPUs (Intel Xeon)"}, {"method": "rev-vdW-DF2, among collinear orders", "program": "VASP 6.6.1", "qualified_as": {"magnetic order": "undecided"}, "values": {"magnetic order": "ferromagnetic"}, "volume_above_measured_percent": 0.0}, {"method": "revPBE+D3, among collinear orders", "program": "our DFT code", "qualified_as": {"magnetic order": "undecided"}, "values": {"magnetic order": "antiferromagnetic"}, "volume_above_measured_percent": -0.8, "vCPU_hours": 1.0, "longest_run": "Our DFT code, revPBE+D3 relaxation (4 atoms, 5,760 k-points, spin-polarised, 3 steps): 46 s on 16 vCPUs (AMD EPYC)"}, {"method": "rVV10, among collinear orders", "program": "VASP 6.6.1", "qualified_as": {"magnetic order": "undecided"}, "values": {"magnetic order": "ferromagnetic"}, "volume_above_measured_percent": 2.6}, {"method": "vdW-DF-cx, among collinear orders", "program": "VASP 6.6.1", "qualified_as": {"magnetic order": "undecided"}, "values": {"magnetic order": "ferromagnetic"}, "volume_above_measured_percent": -0.6}, {"method": "vdW-DF2, among collinear orders", "program": "VASP 6.6.1", "qualified_as": {"magnetic order": "undecided"}, "values": {"magnetic order": "ferromagnetic"}, "volume_above_measured_percent": 7.2}, {"method": "vdW-DF3-opt2, among collinear orders", "program": "VASP 6.6.1", "qualified_as": {"magnetic order": "undecided"}, "values": {"magnetic order": "ferromagnetic"}, "volume_above_measured_percent": -0.7}], "meta-GGAs": [{"method": "LAK, among collinear orders", "program": "VASP 6.6.1", "qualified_as": {"magnetic order": "undecided"}, "values": {"magnetic order": "ferromagnetic"}, "volume_above_measured_percent": 0.1}, {"method": "MS2, among collinear orders", "program": "VASP 6.6.1", "qualified_as": {"magnetic order": "undecided"}, "values": {"magnetic order": "ferromagnetic"}, "volume_above_measured_percent": -2.3}, {"method": "revTPSS, among collinear orders", "program": "VASP 6.6.1", "qualified_as": {"magnetic order": "undecided"}, "values": {"magnetic order": "ferromagnetic"}, "volume_above_measured_percent": -0.5}, {"method": "r²SCAN+D3, among collinear orders", "program": "our DFT code", "qualified_as": {"magnetic order": "undecided"}, "values": {"magnetic order": "ferromagnetic"}, "volume_above_measured_percent": -3.5, "vCPU_hours": 0.68, "longest_run": "Our DFT code, r²SCAN+D3 relaxation (16 atoms, 288 k-points, spin-polarised, 5 steps): 36 s on 16 vCPUs (AMD EPYC)"}, {"method": "r²SCAN+D4, among collinear orders", "program": "our DFT code", "qualified_as": {"magnetic order": "undecided"}, "values": {"magnetic order": "ferromagnetic"}, "volume_above_measured_percent": -2.9, "vCPU_hours": 0.57, "longest_run": "Our DFT code, r²SCAN+D4 single point (16 atoms, 288 k-points, spin-polarised): 23 s on 16 vCPUs (Intel Xeon)"}, {"method": "r²SCAN+rVV10, among collinear orders", "program": "our DFT code", "qualified_as": {"magnetic order": "undecided"}, "values": {"magnetic order": "ferromagnetic"}, "volume_above_measured_percent": -3.2, "vCPU_hours": 0.72, "longest_run": "Our DFT code, r²SCAN+rVV10 relaxation (16 atoms, 288 k-points, spin-polarised, 5 steps): 33 s on 16 vCPUs (Intel Xeon)"}, {"method": "r²SCAN, among collinear orders", "program": "our DFT code", "qualified_as": {"magnetic order": "undecided"}, "values": {"magnetic order": "ferromagnetic"}, "volume_above_measured_percent": -2.1, "vCPU_hours": 0.47, "longest_run": "Our DFT code, r²SCAN single point (16 atoms, 96 k-points, spin-polarised, light settings): 17 s on 4 vCPUs (Intel Xeon)"}, {"method": "r²SCAN, among collinear orders", "program": "VASP 6.6.1", "qualified_as": {"magnetic order": "undecided"}, "values": {"magnetic order": "ferromagnetic"}, "volume_above_measured_percent": -2.2}], "functionals with a Hubbard U": [{"method": "PBE+U, among collinear orders", "program": "our DFT code", "values": {"magnetic order": "antiferromagnetic"}, "volume_above_measured_percent": 5.2, "vCPU_hours": 0.94, "longest_run": "Our DFT code, PBE+U relaxation (8 atoms, 2,592 k-points, spin-polarised, 6 steps): 36 s on 16 vCPUs (AMD EPYC)"}, {"method": "r²SCAN+U, among collinear orders", "program": "our DFT code", "values": {"magnetic order": "antiferromagnetic"}, "volume_above_measured_percent": -1.4, "vCPU_hours": 0.43, "longest_run": "Our DFT code, r²SCAN+U single point (4 atoms, 1,152 k-points, spin-polarised): 19 s on 4 vCPUs (Intel Xeon)"}], "hybrid functionals": [{"method": "B3LYP, among a few collinear orders from r²SCAN's search", "program": "our DFT code", "qualified_as": {"magnetic order": "undecided"}, "values": {"magnetic order": "ferromagnetic"}, "volume_above_measured_percent": 0.9, "vCPU_hours": 2.7, "longest_run": "Our DFT code, B3LYP single point (16 atoms, 64 k-points, spin-polarised): 3.8 min on 16 vCPUs (AMD EPYC)"}, {"method": "HSE06+D3, among a few collinear orders from r²SCAN's search", "program": "our DFT code", "qualified_as": {"magnetic order": "undecided"}, "values": {"magnetic order": "antiferromagnetic"}, "volume_above_measured_percent": -5.5, "vCPU_hours": 3.4, "longest_run": "Our DFT code, HSE06+D3 single point (16 atoms, 64 k-points, spin-polarised): 4.1 min on 16 vCPUs (AMD EPYC)"}, {"method": "HSE06, among a few collinear orders from r²SCAN's search", "program": "our DFT code", "values": {"magnetic order": "antiferromagnetic"}, "volume_above_measured_percent": -1.9, "vCPU_hours": 3.6, "longest_run": "Our DFT code, HSE06 relaxation (16 atoms, 64 k-points, spin-polarised, 6 steps): 3.2 min on 16 vCPUs (AMD EPYC)"}, {"method": "HSEsol, among a few collinear orders from r²SCAN's search", "program": "our DFT code", "qualified_as": {"magnetic order": "undecided"}, "values": {"magnetic order": "ferromagnetic"}, "volume_above_measured_percent": -5.0, "vCPU_hours": 8.4, "longest_run": "Our DFT code, HSEsol relaxation (16 atoms, 64 k-points, spin-polarised, 5 steps): 12 min on 16 vCPUs (AMD EPYC)"}, {"method": "PBE0, among a few collinear orders from r²SCAN's search", "program": "our DFT code", "qualified_as": {"magnetic order": "undecided"}, "values": {"magnetic order": "antiferromagnetic"}, "volume_above_measured_percent": -2.0, "vCPU_hours": 3.8, "longest_run": "Our DFT code, PBE0 single point (16 atoms, 64 k-points, spin-polarised): 5.0 min on 16 vCPUs (Intel Xeon)"}, {"method": "r²SCAN0, among a few collinear orders from r²SCAN's search", "program": "our DFT code", "values": {"magnetic order": "antiferromagnetic"}, "volume_above_measured_percent": -4.0, "vCPU_hours": 3.4, "longest_run": "Our DFT code, r²SCAN0 single point (16 atoms, 64 k-points, spin-polarised): 2.5 min on 16 vCPUs (AMD EPYC)"}, {"method": "r²SCANh, among a few collinear orders from r²SCAN's search", "program": "our DFT code", "values": {"magnetic order": "antiferromagnetic"}, "volume_above_measured_percent": -3.0, "vCPU_hours": 4.5, "longest_run": "Our DFT code, r²SCANh single point (16 atoms, 64 k-points, spin-polarised): 5.5 min on 16 vCPUs (AMD EPYC)"}]}, "without_a_value": [{"methods": ["SCAN in VASP"], "why": "Our set-up doesn't run it."}, {"methods": ["OFR2 in VASP"], "why": "Our set-up doesn't run it."}]}